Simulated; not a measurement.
{"formula": "Ti3Ir", "space_group": "Pm-3n", "property": "Sommerfeld coefficient", "units": {"Sommerfeld coefficient": "mJ/(mol K²)"}, "notes": ["A measured coefficient includes the enhancement of the electrons' mass by phonons and by spin fluctuations.", "The measured volume is a single paper's, mostly at room temperature, and other papers' can differ from it by 1 or 2%.", "A value from a ground state's bands leaves out spin–orbit coupling.", "The starting structure is a measured one from the Crystallography Open Database, with 8 atoms in the primitive cell.", "Each ground state has the lowest of a few collinear magnetic orders, which needn't be the real crystal's.", "A method without structure_from relaxed the crystal itself. Its time sums all of its runs on this crystal, with any search of magnetic orders. A method with structure_from starts from that ground state, whose runs its time leaves out, and so does one with relaxed_again_from, which then relaxes the crystal by its own method. Runs on elements and free atoms, which many crystals share, are mostly left out too. Machines differ, so like runs' times can differ severalfold. K-points are counted before symmetry."], "measured": [{"quantity": "Sommerfeld coefficient", "value": 22.5, "conditions": "from the heat capacity, on a polycrystal", "source": "Mandal et al., arXiv:2011.02350, 2020"}], "calculated": {"the local density approximation": [{"method": "LDA's bands alone, averaged over about 0.1 eV", "program": "our DFT code", "values": {"Sommerfeld coefficient": 13.7}, "minus_measured": {"Sommerfeld coefficient": -8.8}, "volume_above_measured_percent": -5.9, "magnetic_order": "none", "vCPU_hours": 0.15, "longest_run": "Our DFT code, LDA single point (16 atoms, 128 k-points, spin-polarised, light settings): 17 s on 4 vCPUs (AMD EPYC)"}], "GGAs": [{"method": "AM05's bands alone, averaged over about 0.1 eV", "program": "VASP 6.6.1", "values": {"Sommerfeld coefficient": 13.7}, "minus_measured": {"Sommerfeld coefficient": -8.8}, "volume_above_measured_percent": -3.5, "magnetic_order": "none"}, {"method": "BLYP's bands alone, averaged over about 0.1 eV", "program": "our DFT code", "values": {"Sommerfeld coefficient": 15.6}, "minus_measured": {"Sommerfeld coefficient": -6.9}, "volume_above_measured_percent": 3.7, "magnetic_order": "none", "vCPU_hours": 0.18, "longest_run": "Our DFT code, BLYP single point (16 atoms, 128 k-points, spin-polarised, light settings): 28 s on 4 vCPUs (AMD EPYC)"}, {"method": "PBE's bands alone, averaged over about 0.1 eV", "program": "our DFT code", "values": {"Sommerfeld coefficient": 14.4}, "minus_measured": {"Sommerfeld coefficient": -8.1}, "volume_above_measured_percent": 0.4, "magnetic_order": "none", "vCPU_hours": 0.17, "longest_run": "Our DFT code, PBE single point (16 atoms, 128 k-points, spin-polarised, light settings): 26 s on 4 vCPUs (AMD EPYC)"}, {"method": "PBEsol's bands alone, averaged over about 0.1 eV", "program": "our DFT code", "values": {"Sommerfeld coefficient": 13.8}, "minus_measured": {"Sommerfeld coefficient": -8.7}, "volume_above_measured_percent": -3.2, "magnetic_order": "none", "vCPU_hours": 0.15, "longest_run": "Our DFT code, PBEsol single point (16 atoms, 128 k-points, spin-polarised, light settings): 19 s on 4 vCPUs (AMD EPYC)"}, {"method": "revPBE's bands alone, averaged over about 0.1 eV", "program": "our DFT code", "values": {"Sommerfeld coefficient": 14.6}, "minus_measured": {"Sommerfeld coefficient": -7.9}, "volume_above_measured_percent": 2.0, "magnetic_order": "none", "vCPU_hours": 0.19, "longest_run": "Our DFT code, revPBE single point (16 atoms, 128 k-points, spin-polarised, light settings): 34 s on 4 vCPUs (AMD EPYC)"}, {"method": "RPBE's bands alone, averaged over about 0.1 eV", "program": "our DFT code", "values": {"Sommerfeld coefficient": 14.7}, "minus_measured": {"Sommerfeld coefficient": -7.8}, "volume_above_measured_percent": 2.7, "magnetic_order": "none", "vCPU_hours": 0.2, "longest_run": "Our DFT code, RPBE single point (16 atoms, 128 k-points, spin-polarised, light settings): 36 s on 4 vCPUs (AMD EPYC)"}], "GGAs with dispersion forces": [{"method": "BEEF-vdW's bands alone, averaged over about 0.1 eV", "program": "VASP 6.6.1", "values": {"Sommerfeld coefficient": 14.5}, "minus_measured": {"Sommerfeld coefficient": -8.0}, "volume_above_measured_percent": 0.6, "magnetic_order": "none"}, {"method": "optB86b-vdW's bands alone, averaged over about 0.1 eV", "program": "VASP 6.6.1", "values": {"Sommerfeld coefficient": 14.2}, "minus_measured": {"Sommerfeld coefficient": -8.3}, "volume_above_measured_percent": -1.9, "magnetic_order": "none"}, {"method": "optB88-vdW's bands alone, averaged over about 0.1 eV", "program": "VASP 6.6.1", "values": {"Sommerfeld coefficient": 14.6}, "minus_measured": {"Sommerfeld coefficient": -7.9}, "volume_above_measured_percent": -0.6, "magnetic_order": "none"}, {"method": "PBE+D3's bands alone, averaged over about 0.1 eV", "program": "our DFT code", "values": {"Sommerfeld coefficient": 13.8}, "minus_measured": {"Sommerfeld coefficient": -8.7}, "volume_above_measured_percent": -3.7, "magnetic_order": "none", "vCPU_hours": 0.16, "longest_run": "Our DFT code, PBE+D3 single point (16 atoms, 128 k-points, spin-polarised, light settings): 20 s on 4 vCPUs (AMD EPYC)"}, {"method": "rev-vdW-DF2's bands alone, averaged over about 0.1 eV", "program": "VASP 6.6.1", "values": {"Sommerfeld coefficient": 14.2}, "minus_measured": {"Sommerfeld coefficient": -8.3}, "volume_above_measured_percent": -1.7, "magnetic_order": "none"}, {"method": "revPBE+D3's bands alone, averaged over about 0.1 eV", "program": "our DFT code", "values": {"Sommerfeld coefficient": 13.6}, "minus_measured": {"Sommerfeld coefficient": -8.9}, "volume_above_measured_percent": -5.7, "magnetic_order": "none", "vCPU_hours": 0.18, "longest_run": "Our DFT code, revPBE+D3 single point (16 atoms, 128 k-points, spin-polarised, light settings): 18 s on 4 vCPUs (AMD EPYC)"}, {"method": "rVV10's bands alone, averaged over about 0.1 eV", "program": "VASP 6.6.1", "values": {"Sommerfeld coefficient": 14.4}, "minus_measured": {"Sommerfeld coefficient": -8.1}, "volume_above_measured_percent": 1.8, "magnetic_order": "none"}, {"method": "vdW-DF-cx's bands alone, averaged over about 0.1 eV", "program": "VASP 6.6.1", "values": {"Sommerfeld coefficient": 13.9}, "minus_measured": {"Sommerfeld coefficient": -8.6}, "volume_above_measured_percent": -2.9, "magnetic_order": "none"}, {"method": "vdW-DF2's bands alone, averaged over about 0.1 eV", "program": "VASP 6.6.1", "values": {"Sommerfeld coefficient": 15.8}, "minus_measured": {"Sommerfeld coefficient": -6.7}, "volume_above_measured_percent": 5.8, "magnetic_order": "none"}, {"method": "vdW-DF3-opt2's bands alone, averaged over about 0.1 eV", "program": "VASP 6.6.1", "values": {"Sommerfeld coefficient": 14.2}, "minus_measured": {"Sommerfeld coefficient": -8.3}, "volume_above_measured_percent": -2.0, "magnetic_order": "none"}], "meta-GGAs": [{"method": "LAK's bands alone, averaged over about 0.1 eV", "program": "VASP 6.6.1", "qualified_as": {"Sommerfeld coefficient": "in its own ferrimagnetic order"}, "values": {"Sommerfeld coefficient": 8.39}, "minus_measured": {"Sommerfeld coefficient": -14.11}, "volume_above_measured_percent": 2.9, "magnetic_order": "ferrimagnetic, undecided"}, {"method": "MS2's bands alone, averaged over about 0.1 eV", "program": "VASP 6.6.1", "qualified_as": {"Sommerfeld coefficient": "in its own ferrimagnetic order"}, "values": {"Sommerfeld coefficient": 9.61}, "minus_measured": {"Sommerfeld coefficient": -12.89}, "volume_above_measured_percent": -1.4, "magnetic_order": "ferrimagnetic"}, {"method": "revTPSS's bands alone, averaged over about 0.1 eV", "program": "VASP 6.6.1", "values": {"Sommerfeld coefficient": 13.5}, "minus_measured": {"Sommerfeld coefficient": -9.0}, "volume_above_measured_percent": -2.4, "magnetic_order": "none"}, {"method": "r²SCAN's bands alone, averaged over about 0.1 eV", "program": "our DFT code", "qualified_as": {"Sommerfeld coefficient": "in its own ferrimagnetic order"}, "values": {"Sommerfeld coefficient": 8.88}, "minus_measured": {"Sommerfeld coefficient": -13.62}, "volume_above_measured_percent": -0.3, "magnetic_order": "ferrimagnetic", "vCPU_hours": 0.65, "longest_run": "Our DFT code, r²SCAN single point (16 atoms, 128 k-points, spin-polarised, light settings): 69 s on 4 vCPUs (AMD EPYC)"}, {"method": "r²SCAN's bands alone, averaged over about 0.1 eV", "program": "VASP 6.6.1", "qualified_as": {"Sommerfeld coefficient": "in its own ferrimagnetic order"}, "values": {"Sommerfeld coefficient": 8.68}, "minus_measured": {"Sommerfeld coefficient": -13.82}, "volume_above_measured_percent": -0.3, "magnetic_order": "ferrimagnetic, undecided"}, {"method": "r²SCAN+D3's bands alone, averaged over about 0.1 eV", "program": "our DFT code", "qualified_as": {"Sommerfeld coefficient": "in its own ferrimagnetic order"}, "values": {"Sommerfeld coefficient": 8.82}, "minus_measured": {"Sommerfeld coefficient": -13.68}, "volume_above_measured_percent": -2.2, "magnetic_order": "ferrimagnetic, undecided", "vCPU_hours": 0.47, "longest_run": "Our DFT code, r²SCAN+D3 single point (8 atoms, 256 k-points, spin-polarised, light settings): 46 s on 4 vCPUs (AMD EPYC)"}, {"method": "r²SCAN+D4's bands alone, averaged over about 0.1 eV", "program": "our DFT code", "qualified_as": {"Sommerfeld coefficient": "in its own ferrimagnetic order"}, "values": {"Sommerfeld coefficient": 8.85}, "minus_measured": {"Sommerfeld coefficient": -13.65}, "volume_above_measured_percent": -1.0, "magnetic_order": "ferrimagnetic", "vCPU_hours": 0.67, "longest_run": "Our DFT code, r²SCAN+D4 single point (8 atoms, 256 k-points, spin-polarised, light settings): 61 s on 4 vCPUs (AMD EPYC)"}, {"method": "r²SCAN+rVV10's bands alone, averaged over about 0.1 eV", "program": "our DFT code", "qualified_as": {"Sommerfeld coefficient": "in its own ferrimagnetic order"}, "values": {"Sommerfeld coefficient": 8.84}, "minus_measured": {"Sommerfeld coefficient": -13.66}, "volume_above_measured_percent": -1.2, "magnetic_order": "ferrimagnetic", "vCPU_hours": 0.78, "longest_run": "Our DFT code, r²SCAN+rVV10 single point (8 atoms, 256 k-points, spin-polarised, light settings): 69 s on 4 vCPUs (AMD EPYC)"}, {"method": "SCAN's bands alone, averaged over about 0.1 eV", "program": "VASP 6.6.1", "qualified_as": {"Sommerfeld coefficient": "in its own ferrimagnetic order"}, "values": {"Sommerfeld coefficient": 8.39}, "minus_measured": {"Sommerfeld coefficient": -14.11}, "volume_above_measured_percent": -1.8, "magnetic_order": "ferrimagnetic"}]}, "without_a_value": [{"methods": ["OFR2 in VASP"], "why": "It gave no result. The electrons settled in another state when the bands were calculated."}], "notes_on_the_results": {"notes_on_several_methods": [{"methods": ["LAK's bands alone, averaged over about 0.1 eV", "r²SCAN's bands alone, averaged over about 0.1 eV", "SCAN's bands alone, averaged over about 0.1 eV"], "note": "Its ground state is ferrimagnetic by opposed spins, unequal in size or number, on sites that are all alike in the starting structure."}]}}